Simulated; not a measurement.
{"formula": "Ho", "space_group": "P6_3/mmc", "property": "cell", "units": {"volume": "Å³ per atom", "a": "Å", "c": "Å"}, "notes": ["The measured volume is a single paper's, mostly at room temperature, and other papers' can differ from it by 1 or 2%.", "A calculated cell leaves out zero-point and thermal expansion, unless its method names them.", "The starting structure is a measured one from the Crystallography Open Database, with 2 atoms in the primitive cell.", "Our PAW files hold the 4f electrons of Ho in the core, as those of a trivalent ion, so its 4f moments and levels are left out unless a method treats that shell by name.", "Each ground state has the lowest of a few collinear magnetic orders, which needn't be the real crystal's.", "A method without structure_from relaxed the crystal itself. Its time sums all of its runs on this crystal, with any search of magnetic orders. A method with structure_from starts from that ground state, whose runs its time leaves out, and so does one with relaxed_again_from, which then relaxes the crystal by its own method. Runs on elements and free atoms, which many crystals share, are mostly left out too. Machines differ, so like runs' times can differ severalfold. K-points are counted before symmetry."], "measured": [{"quantity": "volume", "value": 31.11, "conditions": "at an unlisted temperature", "source": "Spedding et al., Acta Crystallographica, 1956; COD 9010994"}, {"quantity": "a", "value": 3.577, "conditions": "at an unlisted temperature", "source": "Spedding et al., Acta Crystallographica, 1956; COD 9010994"}, {"quantity": "c", "value": 5.616, "conditions": "at an unlisted temperature", "source": "Spedding et al., Acta Crystallographica, 1956; COD 9010994"}], "calculated": {"the local density approximation": [{"method": "LDA", "program": "our DFT code", "values": {"volume": 27.93, "a": 3.454, "c": 5.408}, "minus_measured": {"volume": -3.18, "a": -0.123, "c": -0.208}, "volume_above_measured_percent": -10.2, "magnetic_order": "none", "vCPU_hours": 0.1, "longest_run": "Our DFT code, LDA relaxation (2 atoms, 4,332 k-points, 6 steps): 27 s on 4 vCPUs (Intel Xeon)"}], "GGAs": [{"method": "AM05", "program": "VASP 6.6.1", "values": {"volume": 29.95, "a": 3.543, "c": 5.512}, "minus_measured": {"volume": -1.16, "a": -0.034, "c": -0.104}, "volume_above_measured_percent": -3.7, "magnetic_order": "none"}, {"method": "BLYP", "program": "our DFT code", "values": {"volume": 32.29, "a": 3.637, "c": 5.637}, "minus_measured": {"volume": 1.18, "a": 0.06, "c": 0.021}, "volume_above_measured_percent": 3.8, "magnetic_order": "none", "vCPU_hours": 0.074, "longest_run": "Our DFT code, BLYP single point (4 atoms, 576 k-points, spin-polarised, light settings): 18 s on 4 vCPUs (Intel Xeon)"}, {"method": "PBE", "program": "our DFT code", "values": {"volume": 31.42, "a": 3.602, "c": 5.591}, "minus_measured": {"volume": 0.31, "a": 0.025, "c": -0.025}, "volume_above_measured_percent": 1.0, "magnetic_order": "none", "vCPU_hours": 0.082, "longest_run": "Our DFT code, PBE single point (4 atoms, 576 k-points, spin-polarised, light settings): 14 s on 4 vCPUs (AMD EPYC)"}, {"method": "PBEsol", "program": "our DFT code", "values": {"volume": 29.62, "a": 3.53, "c": 5.49}, "minus_measured": {"volume": -1.49, "a": -0.047, "c": -0.126}, "volume_above_measured_percent": -4.8, "magnetic_order": "none", "vCPU_hours": 0.081, "longest_run": "Our DFT code, PBEsol relaxation (2 atoms, 4,332 k-points, 5 steps): 26 s on 4 vCPUs (Intel Xeon)"}, {"method": "revPBE", "program": "our DFT code", "values": {"volume": 32.43, "a": 3.641, "c": 5.65}, "minus_measured": {"volume": 1.32, "a": 0.064, "c": 0.034}, "volume_above_measured_percent": 4.2, "magnetic_order": "none", "vCPU_hours": 0.071, "longest_run": "Our DFT code, revPBE relaxation (2 atoms, 1,764 k-points, 6 steps): 19 s on 4 vCPUs (Intel Xeon)"}, {"method": "RPBE", "program": "our DFT code", "values": {"volume": 32.81, "a": 3.654, "c": 5.674}, "minus_measured": {"volume": 1.7, "a": 0.077, "c": 0.058}, "volume_above_measured_percent": 5.4, "magnetic_order": "none", "vCPU_hours": 0.082, "longest_run": "Our DFT code, RPBE single point (4 atoms, 576 k-points, spin-polarised, light settings): 20 s on 4 vCPUs (Intel Xeon)"}, {"method": "PBEsol, at 300 K with vibrations, on the crystal relaxed again in that", "program": "Our DFT code; the learned potential PET-OMat", "relaxed_again_from": "r²SCAN", "calculation": "quasi-harmonic phonons", "notes": ["Learned potentials only chose its wavevectors and screened its stability."], "values": {"volume": 29.8}, "details": {"volume": "and 29.62 without them"}, "minus_measured": {"volume": -1.31}, "vCPU_hours": 1.1, "longest_run": "Our DFT code, PBEsol single point (12 atoms, 75 k-points): 33 s on 4 vCPUs (Intel Xeon)"}], "GGAs with dispersion forces": [{"method": "BEEF-vdW", "program": "VASP 6.6.1", "values": {"volume": 31.22, "a": 3.592, "c": 5.587}, "minus_measured": {"volume": 0.11, "a": 0.015, "c": -0.029}, "volume_above_measured_percent": 0.3, "magnetic_order": "none"}, {"method": "optB86b-vdW", "program": "VASP 6.6.1", "values": {"volume": 30.04, "a": 3.546, "c": 5.517}, "minus_measured": {"volume": -1.07, "a": -0.031, "c": -0.099}, "volume_above_measured_percent": -3.5, "magnetic_order": "none"}, {"method": "optB88-vdW", "program": "VASP 6.6.1", "values": {"volume": 30.3, "a": 3.556, "c": 5.532}, "minus_measured": {"volume": -0.81, "a": -0.021, "c": -0.084}, "volume_above_measured_percent": -2.6, "magnetic_order": "none"}, {"method": "PBE+D3", "program": "our DFT code", "values": {"volume": 30.07, "a": 3.548, "c": 5.516}, "minus_measured": {"volume": -1.04, "a": -0.029, "c": -0.1}, "volume_above_measured_percent": -3.4, "magnetic_order": "none", "vCPU_hours": 0.07, "longest_run": "Our DFT code, PBE+D3 single point (4 atoms, 576 k-points, spin-polarised, light settings): 14 s on 4 vCPUs (AMD EPYC)"}, {"method": "rev-vdW-DF2", "program": "VASP 6.6.1", "values": {"volume": 30.08, "a": 3.548, "c": 5.52}, "minus_measured": {"volume": -1.03, "a": -0.029, "c": -0.096}, "volume_above_measured_percent": -3.3, "magnetic_order": "none"}, {"method": "revPBE+D3", "program": "our DFT code", "values": {"volume": 30.06, "a": 3.548, "c": 5.516}, "minus_measured": {"volume": -1.05, "a": -0.029, "c": -0.1}, "volume_above_measured_percent": -3.4, "magnetic_order": "none", "vCPU_hours": 0.069, "longest_run": "Our DFT code, revPBE+D3 single point (4 atoms, 576 k-points, spin-polarised, light settings): 14 s on 4 vCPUs (AMD EPYC)"}, {"method": "rVV10", "program": "VASP 6.6.1", "values": {"volume": 31.31, "a": 3.594, "c": 5.6}, "minus_measured": {"volume": 0.2, "a": 0.017, "c": -0.016}, "volume_above_measured_percent": 0.6, "magnetic_order": "none"}, {"method": "vdW-DF-cx", "program": "VASP 6.6.1", "values": {"volume": 29.66, "a": 3.531, "c": 5.494}, "minus_measured": {"volume": -1.45, "a": -0.046, "c": -0.122}, "volume_above_measured_percent": -4.7, "magnetic_order": "none"}, {"method": "vdW-DF2", "program": "VASP 6.6.1", "values": {"volume": 32.57, "a": 3.642, "c": 5.67}, "minus_measured": {"volume": 1.46, "a": 0.065, "c": 0.054}, "volume_above_measured_percent": 4.7, "magnetic_order": "none"}, {"method": "vdW-DF3-opt2", "program": "VASP 6.6.1", "values": {"volume": 29.86, "a": 3.538, "c": 5.508}, "minus_measured": {"volume": -1.25, "a": -0.039, "c": -0.108}, "volume_above_measured_percent": -4.0, "magnetic_order": "none"}], "meta-GGAs": [{"method": "LAK", "program": "VASP 6.6.1", "values": {"volume": 33.36, "a": 3.626, "c": 5.859}, "minus_measured": {"volume": 2.25, "a": 0.049, "c": 0.243}, "volume_above_measured_percent": 7.2, "magnetic_order": "ferromagnetic"}, {"method": "MS2", "program": "VASP 6.6.1", "values": {"volume": 30.02, "a": 3.549, "c": 5.505}, "minus_measured": {"volume": -1.09, "a": -0.028, "c": -0.111}, "volume_above_measured_percent": -3.5, "magnetic_order": "none"}, {"method": "OFR2", "program": "VASP 6.6.1", "values": {"volume": 30.58, "a": 3.572, "c": 5.533}, "minus_measured": {"volume": -0.53, "a": -0.005, "c": -0.083}, "volume_above_measured_percent": -1.7, "magnetic_order": "none"}, {"method": "revTPSS", "program": "VASP 6.6.1", "values": {"volume": 30.06, "a": 3.549, "c": 5.513}, "minus_measured": {"volume": -1.05, "a": -0.028, "c": -0.103}, "volume_above_measured_percent": -3.4, "magnetic_order": "none"}, {"method": "r²SCAN", "program": "our DFT code", "values": {"volume": 31.64, "a": 3.575, "c": 5.717}, "minus_measured": {"volume": 0.53, "a": -0.002, "c": 0.101}, "volume_above_measured_percent": 1.7, "magnetic_order": "ferromagnetic, undecided", "vCPU_hours": 0.84, "longest_run": "Our DFT code, r²SCAN single point (4 atoms, 576 k-points, spin-polarised, light settings): 82 s on 4 vCPUs (Intel Xeon)"}, {"method": "r²SCAN", "program": "VASP 6.6.1", "values": {"volume": 31.79, "a": 3.58, "c": 5.73}, "minus_measured": {"volume": 0.68, "a": 0.003, "c": 0.114}, "volume_above_measured_percent": 2.2, "magnetic_order": "ferromagnetic, undecided"}, {"method": "r²SCAN+D3", "program": "our DFT code", "values": {"volume": 31.03, "a": 3.553, "c": 5.677}, "minus_measured": {"volume": -0.08, "a": -0.024, "c": 0.061}, "volume_above_measured_percent": -0.3, "magnetic_order": "ferromagnetic, undecided", "vCPU_hours": 0.99, "longest_run": "Our DFT code, r²SCAN+D3 single point (4 atoms, 576 k-points, spin-polarised, light settings): 61 s on 4 vCPUs (AMD EPYC)"}, {"method": "r²SCAN+D4", "program": "our DFT code", "values": {"volume": 31.43, "a": 3.567, "c": 5.704}, "minus_measured": {"volume": 0.32, "a": -0.01, "c": 0.088}, "volume_above_measured_percent": 1.0, "magnetic_order": "ferromagnetic, undecided", "vCPU_hours": 1.1, "longest_run": "Our DFT code, r²SCAN+D4 single point (4 atoms, 576 k-points, spin-polarised, light settings): 2.2 min on 4 vCPUs (Intel Xeon)"}, {"method": "r²SCAN+rVV10", "program": "our DFT code", "values": {"volume": 31.07, "a": 3.554, "c": 5.679}, "minus_measured": {"volume": -0.04, "a": -0.023, "c": 0.063}, "volume_above_measured_percent": -0.2, "magnetic_order": "ferromagnetic, undecided", "vCPU_hours": 0.96, "longest_run": "Our DFT code, r²SCAN+rVV10 single point (4 atoms, 576 k-points, spin-polarised, light settings): 59 s on 4 vCPUs (Intel Xeon)"}, {"method": "SCAN", "program": "VASP 6.6.1", "values": {"volume": 30.46, "a": 3.564, "c": 5.538}, "minus_measured": {"volume": -0.65, "a": -0.013, "c": -0.078}, "volume_above_measured_percent": -2.1, "magnetic_order": "ferromagnetic, undecided"}], "hybrid functionals": [{"method": "B3LYP", "program": "our DFT code", "values": {"volume": 32.69, "a": 3.615, "c": 5.777}, "minus_measured": {"volume": 1.58, "a": 0.038, "c": 0.161}, "volume_above_measured_percent": 5.0, "magnetic_order": "ferromagnetic, undecided", "vCPU_hours": 13, "longest_run": "Our DFT code, B3LYP relaxation (4 atoms, 484 k-points, spin-polarised, 4 steps): 23 min on 16 vCPUs (Intel Xeon)"}, {"method": "HSE06", "program": "our DFT code", "values": {"volume": 32.39, "a": 3.599, "c": 5.773}, "minus_measured": {"volume": 1.28, "a": 0.022, "c": 0.157}, "volume_above_measured_percent": 4.1, "magnetic_order": "ferromagnetic, undecided", "vCPU_hours": 11, "longest_run": "Our DFT code, HSE06 relaxation (4 atoms, 484 k-points, spin-polarised, 4 steps): 19 min on 16 vCPUs (AMD EPYC)"}, {"method": "HSE06+D3", "program": "our DFT code", "values": {"volume": 30.23, "a": 3.522, "c": 5.627}, "minus_measured": {"volume": -0.88, "a": -0.055, "c": 0.011}, "volume_above_measured_percent": -2.8, "magnetic_order": "ferromagnetic, undecided", "vCPU_hours": 12, "longest_run": "Our DFT code, HSE06+D3 relaxation (4 atoms, 484 k-points, spin-polarised, 4 steps): 23 min on 16 vCPUs (AMD EPYC)"}, {"method": "HSEsol", "program": "our DFT code", "values": {"volume": 31.02, "a": 3.554, "c": 5.671}, "minus_measured": {"volume": -0.09, "a": -0.023, "c": 0.055}, "volume_above_measured_percent": -0.3, "magnetic_order": "ferromagnetic, undecided", "vCPU_hours": 12, "longest_run": "Our DFT code, HSEsol relaxation (4 atoms, 484 k-points, spin-polarised, 4 steps): 24 min on 16 vCPUs (Intel Xeon)"}, {"method": "PBE0", "program": "our DFT code", "values": {"volume": 32.43, "a": 3.596, "c": 5.792}, "minus_measured": {"volume": 1.32, "a": 0.019, "c": 0.176}, "volume_above_measured_percent": 4.2, "magnetic_order": "ferromagnetic, undecided", "vCPU_hours": 48, "longest_run": "Our DFT code, PBE0 relaxation (4 atoms, 484 k-points, spin-polarised, 5 steps): 65 min on 16 vCPUs (Intel Xeon)"}, {"method": "r²SCAN0", "program": "our DFT code", "values": {"volume": 32.42, "a": 3.591, "c": 5.806}, "minus_measured": {"volume": 1.31, "a": 0.014, "c": 0.19}, "volume_above_measured_percent": 4.2, "magnetic_order": "ferromagnetic, undecided", "vCPU_hours": 9.6, "longest_run": "Our DFT code, r²SCAN0 relaxation (4 atoms, 484 k-points, spin-polarised, 5 steps): 16 min on 16 vCPUs (AMD EPYC)"}, {"method": "r²SCANh", "program": "our DFT code", "values": {"volume": 32.04, "a": 3.58, "c": 5.774}, "minus_measured": {"volume": 0.93, "a": 0.003, "c": 0.158}, "volume_above_measured_percent": 3.0, "magnetic_order": "ferromagnetic, undecided", "vCPU_hours": 11, "longest_run": "Our DFT code, r²SCANh relaxation (2 atoms, 968 k-points, spin-polarised, 4 steps): 18 min on 16 vCPUs (Intel Xeon)"}]}, "without_a_value": [{"methods": ["AFQMC on the volume, on r²SCAN in our DFT code"], "why": "Our set-up doesn't run it: AFQMC isn't set up for Ho, for want of an atomic dataset with which its Hartree–Fock and RPA parts are known to be sound."}]}